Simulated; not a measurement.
{"formula": "PbS", "space_group": "Fm-3m", "property": "permittivity and refractive index", "units": {}, "notes": ["A static permittivity can change greatly with temperature where a phonon is soft.", "The starting structure is a measured one from the Crystallography Open Database, with 2 atoms in the primitive cell.", "A method without structure_from relaxed the crystal itself. Its time sums all of its runs on this crystal, with any search of magnetic orders. A method with structure_from starts from that ground state, whose runs its time leaves out, and so does one with relaxed_again_from, which then relaxes the crystal by its own method. Runs on elements and free atoms, which many crystals share, are mostly left out too. Machines differ, so like runs' times can differ severalfold. K-points are counted before symmetry."], "measured": [{"quantity": "static permittivity", "value": 175, "conditions": "from measured optical phonon frequencies", "source": "quoted by Egerton, thesis, 1968"}, {"quantity": "electronic permittivity", "value": 17.2, "source": "quoted by Zhang et al., Physical Review B, 2009"}], "calculated": {"GGAs": [{"method": "BLYP", "program": "dft", "structure_from": "BLYP", "calculation": "the dielectric response", "caution": "Some of these results are doubtful; see the notes after them.", "values": {"electronic permittivity": 14.1}, "minus_measured": {"electronic permittivity": -3.1}, "vCPU_hours": 0.023, "longest_run": "BLYP DFPT Γ-point phonons, permittivity and Born charges with their ground state (2 atoms, 9×9×9 k-mesh, 10×10×10 k-mesh for the field's response in a reduced basis): 21 s on 4 vCPUs (Intel Xeon)", "notes_on_the_results": {"notes": ["In BLYP, whose gaps are usually too narrow, the least direct gap is only 0.78 eV, and spin–orbit coupling is left out, so the index and the figures that follow from it may be far off.", "The static permittivity is too unsure to count as a result.", "A vibration at Γ is imaginary, at 50i cm⁻¹, so in BLYP the crystal would distort, unless zero-point motion or heat holds it."]}}, {"method": "PBE", "program": "dft", "structure_from": "PBE", "calculation": "the dielectric response", "caution": "Some of these results are doubtful; see the notes after them.", "values": {"electronic permittivity": 15.8}, "minus_measured": {"electronic permittivity": -1.4}, "vCPU_hours": 0.057, "longest_run": "PBE DFPT Γ-point phonons, permittivity and Born charges with their ground state (2 atoms, 9×9×9 k-mesh, 12×12×12 non-uniform k-mesh for the field's response in a reduced basis): 38 s on 4 vCPUs (Intel Xeon)", "notes_on_the_results": {"notes": ["In PBE, whose gaps are usually too narrow, the least direct gap is only 0.49 eV, and spin–orbit coupling is left out, so the index and the figures that follow from it may be far off.", "The static permittivity is too unsure to count as a result. It rests on a polar vibration so soft, at 42 cm⁻¹, that a small error in the forces would change it by more than a fifth."]}}, {"method": "PBEsol, on the structure from r²SCAN+rVV10", "program": "dft", "structure_from": "r²SCAN+rVV10", "calculation": "the electrons' response", "values": {"electronic permittivity": 18.7}, "minus_measured": {"electronic permittivity": 1.5}, "vCPU_hours": 0.02, "longest_run": "PBEsol DFPT permittivity and Born charges with their ground state (2 atoms, 9×9×9 k-mesh, 12×12×12 non-uniform k-mesh for the field's response in a reduced basis): 17 s on 4 vCPUs (Intel Xeon)"}, {"method": "revPBE", "program": "dft", "structure_from": "revPBE", "calculation": "the dielectric response", "caution": "Some of these results are doubtful; see the notes after them.", "values": {"electronic permittivity": 14.6}, "minus_measured": {"electronic permittivity": -2.6}, "vCPU_hours": 0.044, "longest_run": "revPBE DFPT Γ-point phonons, permittivity and Born charges with their ground state (2 atoms, 9×9×9 k-mesh, 12×12×12 k-mesh for the field's response in a reduced basis): 26 s on 4 vCPUs (Intel Xeon)", "notes_on_the_results": {"notes": ["In revPBE, whose gaps are usually too narrow, the least direct gap is only 0.65 eV, and spin–orbit coupling is left out, so the index and the figures that follow from it may be far off.", "The static permittivity is too unsure to count as a result. A polar vibration, at 1i cm⁻¹, is too near zero to tell whether the crystal would distort, since for such a vibration a real frequency under 26 cm⁻¹ can't be told from an imaginary one."]}}, {"method": "RPBE", "program": "dft", "structure_from": "RPBE", "calculation": "the dielectric response", "caution": "Some of these results are doubtful; see the notes after them.", "values": {"electronic permittivity": 14.1}, "minus_measured": {"electronic permittivity": -3.1}, "vCPU_hours": 0.034, "longest_run": "RPBE DFPT Γ-point phonons, permittivity and Born charges with their ground state (2 atoms, 9×9×9 k-mesh, 10×10×10 k-mesh for the field's response in a reduced basis): 19 s on 4 vCPUs (Intel Xeon)", "notes_on_the_results": {"notes": ["In RPBE, whose gaps are usually too narrow, the least direct gap is only 0.71 eV, and spin–orbit coupling is left out, so the index and the figures that follow from it may be far off.", "The static permittivity is too unsure to count as a result.", "A vibration at Γ is imaginary, at 27i cm⁻¹, so in RPBE the crystal would distort, unless zero-point motion or heat holds it."]}}], "GGAs with dispersion forces": [{"method": "PBE+D3", "program": "dft", "structure_from": "PBE+D3", "calculation": "the dielectric response", "caution": "Some of these results are doubtful; see the notes after them.", "values": {"static permittivity": 141, "electronic permittivity": 17.1}, "minus_measured": {"static permittivity": -34, "electronic permittivity": -0.1}, "vCPU_hours": 0.031, "longest_run": "PBE+D3 DFPT Γ-point phonons, permittivity and Born charges with their ground state (2 atoms, 9×9×9 k-mesh, 12×12×12 non-uniform k-mesh for the field's response in a reduced basis): 20 s on 4 vCPUs (Intel Xeon)", "notes_on_the_results": {"notes": ["In PBE+D3, whose gaps are usually too narrow, the least direct gap is only 0.36 eV, and spin–orbit coupling is left out, so the index and the figures that follow from it may be far off."]}}, {"method": "revPBE+D3", "program": "dft", "structure_from": "revPBE+D3", "calculation": "the dielectric response", "caution": "Some of these results are doubtful; see the notes after them.", "values": {"static permittivity": 114, "electronic permittivity": 16.6}, "minus_measured": {"static permittivity": -61, "electronic permittivity": -0.6}, "vCPU_hours": 0.024, "longest_run": "revPBE+D3 DFPT Γ-point phonons, permittivity and Born charges with their ground state (2 atoms, 9×9×9 k-mesh, 12×12×12 non-uniform k-mesh for the field's response in a reduced basis): 13 s on 4 vCPUs (Intel Xeon)", "notes_on_the_results": {"notes": ["In revPBE+D3, whose gaps are usually too narrow, the least direct gap is only 0.40 eV, and spin–orbit coupling is left out, so the index and the figures that follow from it may be far off."]}}], "meta-GGAs": [{"method": "r²SCAN", "program": "dft", "structure_from": "r²SCAN+rVV10", "calculation": "the dielectric response", "caution": "Some of these results are doubtful; see the notes after them.", "values": {"electronic permittivity": 14.4}, "minus_measured": {"electronic permittivity": -2.8}, "vCPU_hours": 0.12, "longest_run": "r²SCAN DFPT permittivity and Born charges with their ground state (2 atoms, 9×9×9 k-mesh, 12×12×12 non-uniform k-mesh for the field's response in a reduced basis): 71 s on 4 vCPUs (Intel Xeon)", "time_is_shared_with": ["r²SCAN+rVV10"], "notes_on_the_results": {"notes": ["In r²SCAN, whose gaps are usually too narrow, the least direct gap is only 0.59 eV, and spin–orbit coupling is left out, so the index and the figures that follow from it may be far off."]}}, {"method": "r²SCAN", "program": "dft", "structure_from": "r²SCAN", "calculation": "the dielectric response", "caution": "Some of these results are doubtful; see the notes after them.", "values": {"electronic permittivity": 14.0}, "minus_measured": {"electronic permittivity": -3.2}, "vCPU_hours": 0.22, "longest_run": "r²SCAN DFPT Γ-point phonons, permittivity and Born charges with their ground state (2 atoms, 9×9×9 k-mesh, 12×12×12 k-mesh for the field's response in a reduced basis): 41 s on 4 vCPUs (Intel Xeon)", "notes_on_the_results": {"notes": ["In r²SCAN, whose gaps are usually too narrow, the least direct gap is only 0.69 eV, and spin–orbit coupling is left out, so the index and the figures that follow from it may be far off.", "The static permittivity is too unsure to count as a result. It rests on a polar vibration so soft, at 41 cm⁻¹, that a small error in the forces would change it by more than a fifth."]}}, {"method": "r²SCAN", "program": "dft", "structure_from": "r²SCAN+D4", "calculation": "the dielectric response", "caution": "Some of these results are doubtful; see the notes after them.", "values": {"electronic permittivity": 14.2}, "minus_measured": {"electronic permittivity": -3.0}, "vCPU_hours": 0.064, "longest_run": "r²SCAN DFPT permittivity and Born charges with their ground state (2 atoms, 9×9×9 k-mesh, 12×12×12 non-uniform k-mesh for the field's response in a reduced basis): 33 s on 4 vCPUs (Intel Xeon)", "time_is_shared_with": ["r²SCAN+D4"], "notes_on_the_results": {"notes": ["In r²SCAN, whose gaps are usually too narrow, the least direct gap is only 0.65 eV, and spin–orbit coupling is left out, so the index and the figures that follow from it may be far off."]}}, {"method": "r²SCAN+D3", "program": "dft", "structure_from": "r²SCAN+D3", "calculation": "the dielectric response", "values": {"static permittivity": 212, "electronic permittivity": 14.4}, "minus_measured": {"static permittivity": 37, "electronic permittivity": -2.8}, "vCPU_hours": 0.081, "longest_run": "r²SCAN+D3 DFPT Γ-point phonons, permittivity and Born charges with their ground state (2 atoms, 9×9×9 k-mesh, 12×12×12 non-uniform k-mesh for the field's response in a reduced basis): 33 s on 4 vCPUs (Intel Xeon)", "notes_on_the_results": {"notes": ["In r²SCAN+D3, whose gaps are usually too narrow, the least direct gap is only 0.63 eV, and spin–orbit coupling is left out, so the index and the figures that follow from it may be far off."]}}, {"method": "r²SCAN+D4", "program": "dft", "structure_from": "r²SCAN+D4", "calculation": "the dielectric response", "caution": "Some of these results are doubtful; see the notes after them.", "values": {"static permittivity": 257}, "minus_measured": {"static permittivity": 82}, "vCPU_hours": 0.064, "longest_run": "r²SCAN DFPT permittivity and Born charges with their ground state (2 atoms, 9×9×9 k-mesh, 12×12×12 non-uniform k-mesh for the field's response in a reduced basis): 33 s on 4 vCPUs (Intel Xeon)", "time_is_shared_with": ["r²SCAN"], "notes_on_the_results": {"notes": ["In r²SCAN, whose gaps are usually too narrow, the least direct gap is only 0.65 eV, and spin–orbit coupling is left out, so the index and the figures that follow from it may be far off."]}}, {"method": "r²SCAN+rVV10", "program": "dft", "structure_from": "r²SCAN+rVV10", "calculation": "the dielectric response", "caution": "Some of these results are doubtful; see the notes after them.", "values": {"static permittivity": 193}, "minus_measured": {"static permittivity": 18}, "vCPU_hours": 0.12, "longest_run": "r²SCAN DFPT permittivity and Born charges with their ground state (2 atoms, 9×9×9 k-mesh, 12×12×12 non-uniform k-mesh for the field's response in a reduced basis): 71 s on 4 vCPUs (Intel Xeon)", "time_is_shared_with": ["r²SCAN"], "notes_on_the_results": {"notes": ["In r²SCAN, whose gaps are usually too narrow, the least direct gap is only 0.59 eV, and spin–orbit coupling is left out, so the index and the figures that follow from it may be far off."]}}, {"method": "r²SCAN+rVV10 with independent particles and r²SCAN+rVV10's gap", "program": "dft", "structure_from": "r²SCAN+rVV10", "calculation": "an absorption spectrum", "values": {"electronic permittivity": 14.7}, "minus_measured": {"electronic permittivity": -2.5}, "vCPU_hours": 0.012, "longest_run": "r²SCAN+rVV10 single point with independent-particle optics (2 atoms, 9×9×9 k-mesh, 11 empty bands): 7 s on 4 vCPUs (Intel Xeon)"}, {"method": "r²SCAN, on the structure from r²SCAN+rVV10", "program": "dft", "structure_from": "r²SCAN+rVV10", "calculation": "the electrons' response", "values": {"electronic permittivity": 14.4}, "minus_measured": {"electronic permittivity": -2.8}, "vCPU_hours": 0.082, "longest_run": "r²SCAN DFPT permittivity and Born charges with their ground state (2 atoms, 9×9×9 k-mesh, 12×12×12 non-uniform k-mesh for the field's response in a reduced basis): 71 s on 4 vCPUs (Intel Xeon)"}], "hybrid functionals": [{"method": "B3LYP", "program": "dft", "structure_from": "B3LYP", "calculation": "the dielectric response", "caution": "Some of these results are doubtful; see the notes after them.", "values": {"electronic permittivity": 11.8}, "minus_measured": {"electronic permittivity": -5.4}, "vCPU_hours": 0.57, "longest_run": "B3LYP DFPT permittivity and Born charges with their ground state (2 atoms, 8×8×8 k-mesh): 73 s on 16 vCPUs (Intel Xeon)", "notes_on_the_results": {"notes": ["The field's k-mesh was a little too coarse. So the response is corrected by two thirds of the change that r²SCAN shows from that mesh to a converged one, since HSE06's electronic permittivity changed by about that share in our tests.", "The static permittivity is too unsure to count as a result.", "A vibration at Γ is imaginary, at 55i cm⁻¹, so in B3LYP the crystal would distort, unless zero-point motion or heat holds it."]}}, {"method": "HSE06", "program": "dft", "structure_from": "HSE06", "calculation": "the dielectric response", "caution": "Some of these results are doubtful; see the notes after them.", "values": {"electronic permittivity": 13.1}, "minus_measured": {"electronic permittivity": -4.1}, "vCPU_hours": 0.75, "longest_run": "HSE06 DFPT Γ-point phonons with their ground state (2 atoms, 9×9×9 k-mesh): 64 s on 32 vCPUs (Intel Xeon)", "notes_on_the_results": {"notes": ["The static permittivity is too unsure to count as a result. It rests on a polar vibration so soft, at 38 cm⁻¹, that a small error in the forces would change it by more than a fifth."]}}, {"method": "HSE06+D3", "program": "dft", "structure_from": "HSE06+D3", "calculation": "the dielectric response", "values": {"static permittivity": 130, "electronic permittivity": 14.3}, "minus_measured": {"static permittivity": -45, "electronic permittivity": -2.9}, "vCPU_hours": 1.3, "longest_run": "HSE06+D3 DFPT Γ-point phonons with their ground state (2 atoms, 9×9×9 k-mesh): 4.1 min on 16 vCPUs (Intel Xeon)"}, {"method": "HSE06, on the structure from r²SCAN+rVV10", "program": "dft", "structure_from": "r²SCAN+rVV10", "calculation": "the electrons' response", "values": {"electronic permittivity": 13.4}, "minus_measured": {"electronic permittivity": -3.8}, "vCPU_hours": 0.47, "longest_run": "HSE06 DFPT permittivity and Born charges with their ground state (2 atoms, 5×5×5 k-mesh, 8×8×8 non-uniform k-mesh for the field's response in a reduced basis, 3×3×3 k-mesh for the exact exchange in that response): 1.7 min on 16 vCPUs (Intel Xeon)"}, {"method": "HSEsol", "program": "dft", "structure_from": "HSEsol", "calculation": "the dielectric response", "values": {"static permittivity": 218, "electronic permittivity": 14.6}, "minus_measured": {"static permittivity": 43, "electronic permittivity": -2.6}, "vCPU_hours": 0.88, "longest_run": "HSEsol DFPT Γ-point phonons with their ground state (2 atoms, 9×9×9 k-mesh): 2.6 min on 16 vCPUs (Intel Xeon)"}, {"method": "PBE0", "program": "dft", "structure_from": "PBE0", "calculation": "the dielectric response", "caution": "Some of these results are doubtful; see the notes after them.", "values": {"electronic permittivity": 12.5}, "minus_measured": {"electronic permittivity": -4.7}, "vCPU_hours": 1.0, "longest_run": "PBE0 DFPT Γ-point phonons with their ground state (2 atoms, 9×9×9 k-mesh): 89 s on 32 vCPUs (Intel Xeon)", "notes_on_the_results": {"notes": ["The field's k-mesh was a little too coarse. So the response is corrected by two thirds of the change that r²SCAN shows from that mesh to a converged one, since HSE06's electronic permittivity changed by about that share in our tests.", "The static permittivity is too unsure to count as a result. It rests on a polar vibration so soft, at 29 cm⁻¹, that a small error in the forces would change it by more than a fifth."]}}, {"method": "r²SCAN+rVV10 with independent particles and HSE06's gap", "program": "dft", "structure_from": "r²SCAN+rVV10", "calculation": "an absorption spectrum", "values": {"electronic permittivity": 13.7}, "minus_measured": {"electronic permittivity": -3.5}, "vCPU_hours": 0.042, "longest_run": "HSE06 single point with band energies (2 atoms, 7×7×7 k-mesh, bands at 1 k-point): 7 s on 16 vCPUs (Intel Xeon)"}, {"method": "r²SCANh", "program": "dft", "structure_from": "r²SCANh", "calculation": "the dielectric response", "caution": "Some of these results are doubtful; see the notes after them.", "values": {"electronic permittivity": 13.0}, "minus_measured": {"electronic permittivity": -4.2}, "vCPU_hours": 0.5, "longest_run": "r²SCAN DFPT permittivity and Born charges with their ground state (2 atoms, 9×9×9 k-mesh, 12×12×12 k-mesh for the field's response in a reduced basis, 16×16×16 k-mesh for the sum of the electric susceptibility): 34 s on 4 vCPUs (AMD EPYC)", "notes_on_the_results": {"notes": ["The field's k-mesh was a little too coarse. So the response is corrected by two thirds of the change that r²SCAN shows from that mesh to a converged one, since HSE06's electronic permittivity changed by about that share in our tests.", "The static permittivity is too unsure to count as a result. It rests on a polar vibration so soft, at 32 cm⁻¹, that a small error in the forces would change it by more than a fifth."]}}], "GW and the Bethe–Salpeter equation": [{"method": "r²SCAN+rVV10 with independent particles and G₀W₀'s gap", "program": "dft", "structure_from": "r²SCAN+rVV10", "calculation": "an absorption spectrum", "values": {"electronic permittivity": 13.3}, "minus_measured": {"electronic permittivity": -3.9}, "vCPU_hours": 0.4, "longest_run": "G₀W₀@r²SCAN quasiparticle energies with their ground state (2 atoms, 2×2×2 k-mesh, 1,764 bands, 600 eV screening cutoff): 2.7 min on 4 vCPUs (Intel Xeon)"}]}, "without_a_value": [{"methods": ["a repeat of the dielectric response, on r²SCAN+rVV10", "an absorption spectrum with spin–orbit coupling"], "why": "It ran, and gave no value of this that we count."}, {"methods": ["the dielectric response, on r²SCAN0"], "why": "It ran, and gave no value of this that we count. Its report says: This tool's values are printed only as calculated, and are too unsure to count as results. The response to a field didn't converge with the k-points of our usual mesh, nor with those of a finer one."}, {"methods": ["the dielectric response, on LDA"], "why": "It ran, and gave no value of this that we count. Its report says: This tool's values are printed only as calculated, and are too unsure to count as results. In LDA the gap is only 0.06 eV, which is under the limit that we set for relying on the response to a field."}, {"methods": ["the dielectric response, on PBEsol"], "why": "It ran, and gave no value of this that we count. Its report says: This tool's values are printed only as calculated, and are too unsure to count as results. In PBEsol the least direct gap is only 0.19 eV, which is under the limit that we set for relying on the response to a field."}]}